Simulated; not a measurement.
{"formula": "NiSi", "space_group": "Pnma", "property": "heat capacity and entropy", "units": {"heat capacity": "J/(K·mol of atoms)", "standard entropy": "J/(K·mol of atoms)"}, "notes": ["A measured heat capacity is at constant pressure, and so tends to lie above one at constant volume. It also includes any share of the spins and of the conduction electrons.", "A measured entropy includes any share of the spins and of the conduction electrons, and what expansion adds, which a value at a fixed volume leaves out.", "The starting structure is a measured one from the Crystallography Open Database, with 8 atoms in the primitive cell.", "A method without structure_from relaxed the crystal itself. Its time sums all of its runs on this crystal, with any search of magnetic orders. A method with structure_from starts from that ground state, whose runs its time leaves out, and so does one with relaxed_again_from, which then relaxes the crystal by its own method. Runs on elements and free atoms, which many crystals share, are mostly left out too. Machines differ, so like runs' times can differ severalfold. K-points are counted before symmetry."], "measured": [{"quantity": "heat capacity", "value": 22.77, "conditions": "at 298 K, by adiabatic calorimetry", "source": "Acker et al., Thermochimica Acta, 1999"}, {"quantity": "standard entropy", "value": 23.79, "conditions": "at 298 K, by adiabatic calorimetry", "source": "Acker et al., Thermochimica Acta, 1999"}], "calculated": {"learned potentials": [{"method": "PET-MAD, quasi-harmonic to first order, at constant pressure, on a structure that the potential relaxed and DFT didn't, at 300 K", "program": "the learned potential PET-MAD", "relaxed_again_from": "r²SCAN", "calculation": "quasi-harmonic phonons in a learned potential", "values": {"heat capacity": 22.1}, "minus_measured": {"heat capacity": -0.7}, "vCPU_hours": 0.18, "longest_run": "The learned potential PET-MAD, relaxation, and quasi-harmonic phonons in supercells (8-atom unit cell): 2.5 min on 4 vCPUs (AMD EPYC)"}, {"method": "PET-OMAD, quasi-harmonic to first order, at constant pressure, on a structure that the potential relaxed and DFT didn't, at 300 K", "program": "the learned potential PET-OMAD", "relaxed_again_from": "r²SCAN", "calculation": "quasi-harmonic phonons in a learned potential", "values": {"heat capacity": 22.0}, "minus_measured": {"heat capacity": -0.8}, "vCPU_hours": 0.13, "longest_run": "The learned potential PET-OMAD, relaxation, and quasi-harmonic phonons in supercells (8-atom unit cell): 1.8 min on 4 vCPUs (AMD EPYC)"}, {"method": "PET-OMat, quasi-harmonic to first order, at constant pressure, on a structure that the potential relaxed and DFT didn't, at 300 K", "program": "the learned potential PET-OMat", "relaxed_again_from": "r²SCAN", "calculation": "quasi-harmonic phonons in a learned potential", "values": {"heat capacity": 22.1}, "minus_measured": {"heat capacity": -0.7}, "vCPU_hours": 0.12, "longest_run": "The learned potential PET-OMat, relaxation, and quasi-harmonic phonons in supercells (8-atom unit cell): 1.7 min on 4 vCPUs (AMD EPYC)"}], "GGAs": [{"method": "PBEsol, quasi-harmonic to first order, at constant pressure, with the electrons' part, if any, at 300 K, on the crystal relaxed again in that", "program": "The DFT code; the learned potential PET-OMAD; the learned potential PET-MAD; the learned potential PET-OMat", "relaxed_again_from": "r²SCAN", "calculation": "quasi-harmonic phonons", "notes": ["Learned potentials only chose its wavevectors and screened its stability."], "values": {"heat capacity": 22.2}, "minus_measured": {"heat capacity": -0.6}, "vCPU_hours": 2.1, "longest_run": "PBEsol single point (16 atoms, 160 k-points): 53 s on 4 vCPUs (Intel Xeon)"}], "meta-GGAs": [{"method": "r²SCAN, quasi-harmonic to first order, at constant pressure, with the electrons' part, if any, at 300 K", "program": "The DFT code; the learned potential PET-OMAD; the learned potential PET-MAD; the learned potential PET-OMat", "structure_from": "r²SCAN", "calculation": "quasi-harmonic phonons", "notes": ["Learned potentials only chose its wavevectors and screened its stability."], "values": {"heat capacity": 22.2}, "minus_measured": {"heat capacity": -0.6}, "vCPU_hours": 4.1, "longest_run": "r²SCAN single point (16 atoms, 150 k-points): 66 s on 16 vCPUs (Intel Xeon)"}]}}